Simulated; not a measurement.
{"formula": "Ba4Ga4SnSe12", "space_group": "P-42_1c", "property": "cell", "units": {"volume": "Å³ per atom", "a": "Å", "c": "Å"}, "notes": ["The measured volume is a single paper's, mostly at room temperature, and other papers' can differ from it by 1 or 2%.", "A calculated cell leaves out zero-point and thermal expansion, unless its method names them.", "The starting structure is a measured one from the Crystallography Open Database, with 42 atoms in the primitive cell.", "A method without structure_from relaxed the crystal itself. Its time sums all of its runs on this crystal, with any search of magnetic orders. A method with structure_from starts from that ground state, whose runs its time leaves out, and so does one with relaxed_again_from, which then relaxes the crystal by its own method. Runs on elements and free atoms, which many crystals share, are mostly left out too. Machines differ, so like runs' times can differ severalfold. K-points are counted before symmetry."], "measured": [{"quantity": "volume", "value": 28.69, "conditions": "at 153 K", "source": "Yin et al., Dalton Transactions, 2014; COD 7033349"}, {"quantity": "a", "value": 13.607, "conditions": "at 153 K", "source": "Yin et al., Dalton Transactions, 2014; COD 7033349"}, {"quantity": "c", "value": 6.509, "conditions": "at 153 K", "source": "Yin et al., Dalton Transactions, 2014; COD 7033349"}], "calculated": {"the local density approximation": [{"method": "LDA", "program": "our DFT code", "values": {"volume": 27.26, "a": 13.445, "c": 6.333}, "minus_measured": {"volume": -1.43, "a": -0.162, "c": -0.176}, "volume_above_measured_percent": -5.0, "vCPU_hours": 0.89, "longest_run": "Our DFT code, LDA single point with band energies (42 atoms, 8 k-points, bands at 46 k-points): 97 s on 16 vCPUs (Intel Xeon)"}], "GGAs": [{"method": "AM05", "program": "VASP 6.6.1", "values": {"volume": 29.05, "a": 13.744, "c": 6.459}, "minus_measured": {"volume": 0.36, "a": 0.137, "c": -0.05}, "volume_above_measured_percent": 1.2}, {"method": "BLYP", "program": "our DFT code", "values": {"volume": 32.51, "a": 14.272, "c": 6.703}, "minus_measured": {"volume": 3.82, "a": 0.665, "c": 0.194}, "volume_above_measured_percent": 13.3, "vCPU_hours": 0.69, "longest_run": "Our DFT code, BLYP single point (42 atoms, 8 k-points, spin-polarised): 1.7 min on 4 vCPUs (AMD EPYC)"}, {"method": "PBE", "program": "VASP 6.6.1", "values": {"volume": 30.28, "a": 13.932, "c": 6.551}, "minus_measured": {"volume": 1.59, "a": 0.325, "c": 0.042}, "volume_above_measured_percent": 5.5}, {"method": "PBE", "program": "our DFT code", "values": {"volume": 30.23, "a": 13.925, "c": 6.549}, "minus_measured": {"volume": 1.54, "a": 0.318, "c": 0.04}, "volume_above_measured_percent": 5.4, "vCPU_hours": 0.58, "longest_run": "Our DFT code, PBE single point (42 atoms, 32 k-points): 70 s on 4 vCPUs (AMD EPYC)"}, {"method": "PBEsol", "program": "our DFT code", "values": {"volume": 28.31, "a": 13.621, "c": 6.409}, "minus_measured": {"volume": -0.38, "a": 0.014, "c": -0.1}, "volume_above_measured_percent": -1.3, "vCPU_hours": 0.66, "longest_run": "Our DFT code, PBEsol single point (42 atoms, 8 k-points, spin-polarised): 95 s on 4 vCPUs (AMD EPYC)"}, {"method": "PBEsol", "program": "VASP 6.6.1", "values": {"volume": 28.36, "a": 13.631, "c": 6.411}, "minus_measured": {"volume": -0.33, "a": 0.024, "c": -0.098}, "volume_above_measured_percent": -1.2}, {"method": "revPBE", "program": "our DFT code", "values": {"volume": 31.49, "a": 14.12, "c": 6.634}, "minus_measured": {"volume": 2.8, "a": 0.513, "c": 0.125}, "volume_above_measured_percent": 9.7, "vCPU_hours": 0.76, "longest_run": "Our DFT code, revPBE single point (42 atoms, 8 k-points, spin-polarised): 97 s on 4 vCPUs (AMD EPYC)"}, {"method": "RPBE", "program": "our DFT code", "values": {"volume": 31.95, "a": 14.187, "c": 6.667}, "minus_measured": {"volume": 3.26, "a": 0.58, "c": 0.158}, "volume_above_measured_percent": 11.3, "vCPU_hours": 1.1, "longest_run": "Our DFT code, RPBE single point with band energies (42 atoms, 8 k-points, bands at 40 k-points): 2.7 min on 16 vCPUs (Intel Xeon)"}], "GGAs with dispersion forces": [{"method": "BEEF-vdW", "program": "VASP 6.6.1", "values": {"volume": 30.88, "a": 14.012, "c": 6.605}, "minus_measured": {"volume": 2.19, "a": 0.405, "c": 0.096}, "volume_above_measured_percent": 7.6}, {"method": "optB86b-vdW", "program": "VASP 6.6.1", "values": {"volume": 28.94, "a": 13.705, "c": 6.471}, "minus_measured": {"volume": 0.25, "a": 0.098, "c": -0.038}, "volume_above_measured_percent": 0.9}, {"method": "optB88-vdW", "program": "VASP 6.6.1", "values": {"volume": 29.51, "a": 13.796, "c": 6.511}, "minus_measured": {"volume": 0.82, "a": 0.189, "c": 0.002}, "volume_above_measured_percent": 2.8}, {"method": "PBE+D3", "program": "our DFT code", "values": {"volume": 28.6, "a": 13.651, "c": 6.446}, "minus_measured": {"volume": -0.09, "a": 0.044, "c": -0.063}, "volume_above_measured_percent": -0.3, "vCPU_hours": 0.83, "longest_run": "Our DFT code, PBE+D3 single point (42 atoms, 8 k-points, spin-polarised): 98 s on 4 vCPUs (AMD EPYC)"}, {"method": "rev-vdW-DF2", "program": "VASP 6.6.1", "values": {"volume": 29.06, "a": 13.728, "c": 6.477}, "minus_measured": {"volume": 0.37, "a": 0.121, "c": -0.032}, "volume_above_measured_percent": 1.3}, {"method": "revPBE+D3", "program": "our DFT code", "values": {"volume": 28.24, "a": 13.582, "c": 6.43}, "minus_measured": {"volume": -0.45, "a": -0.025, "c": -0.079}, "volume_above_measured_percent": -1.6, "vCPU_hours": 1.1, "longest_run": "Our DFT code, revPBE+D3 relaxation (42 atoms, 8 k-points, 8 steps): 1.9 min on 16 vCPUs (AMD EPYC)"}, {"method": "rVV10", "program": "VASP 6.6.1", "values": {"volume": 30.03, "a": 13.878, "c": 6.547}, "minus_measured": {"volume": 1.34, "a": 0.271, "c": 0.038}, "volume_above_measured_percent": 4.6}, {"method": "vdW-DF-cx", "program": "VASP 6.6.1", "values": {"volume": 28.46, "a": 13.629, "c": 6.434}, "minus_measured": {"volume": -0.23, "a": 0.022, "c": -0.075}, "volume_above_measured_percent": -0.8}, {"method": "vdW-DF2", "program": "VASP 6.6.1", "values": {"volume": 32.38, "a": 14.238, "c": 6.709}, "minus_measured": {"volume": 3.69, "a": 0.631, "c": 0.2}, "volume_above_measured_percent": 12.9}, {"method": "vdW-DF3-opt2", "program": "VASP 6.6.1", "values": {"volume": 28.83, "a": 13.69, "c": 6.46}, "minus_measured": {"volume": 0.14, "a": 0.083, "c": -0.049}, "volume_above_measured_percent": 0.5}], "meta-GGAs": [{"method": "LAK", "program": "VASP 6.6.1", "values": {"volume": 30.78, "a": 13.968, "c": 6.627}, "minus_measured": {"volume": 2.09, "a": 0.361, "c": 0.118}, "volume_above_measured_percent": 7.3}, {"method": "MS2", "program": "VASP 6.6.1", "values": {"volume": 29.37, "a": 13.767, "c": 6.508}, "minus_measured": {"volume": 0.68, "a": 0.16, "c": -0.001}, "volume_above_measured_percent": 2.4}, {"method": "r²SCAN", "program": "our DFT code", "values": {"volume": 29.55, "a": 13.779, "c": 6.538}, "minus_measured": {"volume": 0.86, "a": 0.172, "c": 0.029}, "volume_above_measured_percent": 3.0, "vCPU_hours": 1.5, "longest_run": "Our DFT code, r²SCAN relaxation (42 atoms, 8 k-points, 5 steps): 2.3 min on 4 vCPUs (Intel Xeon Platinum 8259CL)"}, {"method": "r²SCAN", "program": "VASP 6.6.1", "values": {"volume": 29.58, "a": 13.782, "c": 6.539}, "minus_measured": {"volume": 0.89, "a": 0.175, "c": 0.03}, "volume_above_measured_percent": 3.1}, {"method": "r²SCAN+D3", "program": "our DFT code", "values": {"volume": 28.87, "a": 13.67, "c": 6.489}, "minus_measured": {"volume": 0.18, "a": 0.063, "c": -0.02}, "volume_above_measured_percent": 0.6, "vCPU_hours": 1.8, "longest_run": "Our DFT code, r²SCAN+D3 single point with band energies (42 atoms, 8 k-points, bands at 15 k-points): 2.3 min on 16 vCPUs (AMD EPYC)"}, {"method": "r²SCAN+D4", "program": "our DFT code", "values": {"volume": 29.04, "a": 13.699, "c": 6.5}, "minus_measured": {"volume": 0.35, "a": 0.092, "c": -0.009}, "volume_above_measured_percent": 1.2, "vCPU_hours": 1.3, "longest_run": "Our DFT code, r²SCAN+D4 single point with band energies (42 atoms, 8 k-points, bands at 46 k-points): 87 s on 16 vCPUs (AMD EPYC)"}, {"method": "r²SCAN+rVV10", "program": "our DFT code", "values": {"volume": 28.83, "a": 13.663, "c": 6.487}, "minus_measured": {"volume": 0.14, "a": 0.056, "c": -0.022}, "volume_above_measured_percent": 0.5, "vCPU_hours": 0.85, "H100_GPU_hours": 0.0016, "longest_run": "Our DFT code, r²SCAN+rVV10 single point with band energies (42 atoms, 8 k-points, bands at 14 k-points): 4.5 min on 4 vCPUs (Intel Xeon 6975P-C)"}, {"method": "SCAN", "program": "VASP 6.6.1", "values": {"volume": 29.36, "a": 13.758, "c": 6.515}, "minus_measured": {"volume": 0.67, "a": 0.151, "c": 0.006}, "volume_above_measured_percent": 2.3}], "hybrid functionals": [{"method": "B3LYP", "program": "our DFT code", "values": {"volume": 31.46, "a": 14.089, "c": 6.657}, "minus_measured": {"volume": 2.77, "a": 0.482, "c": 0.148}, "volume_above_measured_percent": 9.6, "vCPU_hours": 3.1, "longest_run": "Our DFT code, r²SCAN relaxation (42 atoms, 8 k-points, 5 steps): 2.3 min on 4 vCPUs (Intel Xeon Platinum 8259CL)"}, {"method": "HSE06", "program": "our DFT code", "values": {"volume": 29.66, "a": 13.812, "c": 6.529}, "minus_measured": {"volume": 0.97, "a": 0.205, "c": 0.02}, "volume_above_measured_percent": 3.4, "vCPU_hours": 4.8, "longest_run": "Our DFT code, r²SCAN single point with band energies (42 atoms, 8 k-points, bands at 46 k-points): 5.3 min on 16 vCPUs (AMD EPYC)"}, {"method": "HSE06", "program": "VASP 6.6.1", "values": {"volume": 29.66, "a": 13.827, "c": 6.515}, "minus_measured": {"volume": 0.97, "a": 0.22, "c": 0.006}, "volume_above_measured_percent": 3.4}, {"method": "HSE06+D3", "program": "our DFT code", "values": {"volume": 27.71, "a": 13.489, "c": 6.396}, "minus_measured": {"volume": -0.98, "a": -0.118, "c": -0.113}, "volume_above_measured_percent": -3.4, "vCPU_hours": 2.7, "longest_run": "Our DFT code, r²SCAN+rVV10 relaxation (42 atoms, 8 k-points, 8 steps): 3.2 min on 4 vCPUs (Intel Xeon Platinum 8488C)"}, {"method": "HSEsol", "program": "our DFT code", "values": {"volume": 28.44, "a": 13.617, "c": 6.443}, "minus_measured": {"volume": -0.25, "a": 0.01, "c": -0.066}, "volume_above_measured_percent": -0.9, "vCPU_hours": 13, "longest_run": "Our DFT code, HSEsol relaxation (42 atoms, 4 k-points, 4 steps): 17 min on 32 vCPUs (AMD EPYC)"}, {"method": "PBE0", "program": "our DFT code", "values": {"volume": 29.6, "a": 13.8, "c": 6.528}, "minus_measured": {"volume": 0.91, "a": 0.193, "c": 0.019}, "volume_above_measured_percent": 3.1, "vCPU_hours": 2.9, "longest_run": "Our DFT code, r²SCAN relaxation (42 atoms, 8 k-points, 5 steps): 2.3 min on 4 vCPUs (Intel Xeon Platinum 8259CL)"}, {"method": "r²SCAN0", "program": "our DFT code", "values": {"volume": 29.3, "a": 13.732, "c": 6.526}, "minus_measured": {"volume": 0.61, "a": 0.125, "c": 0.017}, "volume_above_measured_percent": 2.1, "vCPU_hours": 3.6, "longest_run": "Our DFT code, r²SCAN relaxation (42 atoms, 8 k-points, 5 steps): 2.3 min on 4 vCPUs (Intel Xeon Platinum 8259CL)"}, {"method": "r²SCANh", "program": "our DFT code", "values": {"volume": 29.46, "a": 13.761, "c": 6.533}, "minus_measured": {"volume": 0.77, "a": 0.154, "c": 0.024}, "volume_above_measured_percent": 2.7, "vCPU_hours": 3.5, "longest_run": "Our DFT code, r²SCANh single point with band energies (42 atoms, 4 k-points, bands at 3 k-points): 3.0 min on 32 vCPUs (Intel Xeon)"}]}, "without_a_value": [{"methods": ["r²SCAN in ABINIT"], "why": "It gave no result. Our own script stopped ABINIT's run of band energies, because its log had been silent for 30 minutes. But ABINIT logs only the first k-point of such a run, so it was probably still working. That is listed as an error, though the stop was ours."}, {"methods": ["revTPSS in VASP"], "why": "Our set-up doesn't run it."}, {"methods": ["r²SCAN-L in VASP"], "why": "Our set-up doesn't run it."}, {"methods": ["OFR2 in VASP"], "why": "Our set-up doesn't run it."}]}